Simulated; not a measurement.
{"formula": "KCoF3", "space_group": "Pm-3m", "property": "permittivity and refractive index", "units": {}, "notes": ["A static permittivity can change greatly with temperature where a phonon is soft.", "An index that is measured with visible or near-infrared light lies above its long-wavelength limit, and the more so the nearer the light is to the gap.", "The starting structure is a measured one from the Crystallography Open Database, with 5 atoms in the primitive cell.", "The ground states with a U are in r²SCAN+U (U = 2.3 eV on Co) and PBE+U (U = 3.32 eV on Co).", "Each ground state has the lowest of a few collinear magnetic orders, which needn't be the real crystal's.", "A method without structure_from relaxed the crystal itself. Its time sums all of its runs on this crystal, with any search of magnetic orders. A method with structure_from starts from that ground state, whose runs its time leaves out, and so does one with relaxed_again_from, which then relaxes the crystal by its own method. Runs on elements and free atoms, which many crystals share, are mostly left out too. Machines differ, so like runs' times can differ severalfold. K-points are counted before symmetry."], "measured": [{"quantity": "static permittivity", "value": 7.04, "conditions": "at room temperature, by dielectric spectroscopy, on a single crystal", "source": "Dubrovin, thesis, 2021"}, {"quantity": "electronic permittivity", "value": 2.18, "conditions": "at room temperature, by infrared reflectivity, on a single crystal", "source": "Dubrovin, thesis, 2021"}, {"quantity": "refractive index", "value": 1.468, "conditions": "on a powder", "source": "Swanson et al., NBS Monograph 25, Section 6, 1968"}], "calculated": {"GGAs": [{"method": "BLYP", "program": "our DFT code", "structure_from": "BLYP", "calculation": "the dielectric response", "magnetic_order_of_its_ground_state": "antiferromagnetic", "qualified_as": {"refractive index": "of the electrons alone, at long wavelengths; where the measurement's wavelength isn't given"}, "caution": "Some of these results are doubtful; see the notes after them.", "values": {"static permittivity": 9.68, "electronic permittivity": 2.97, "refractive index": 1.72}, "minus_measured": {"static permittivity": 2.64, "electronic permittivity": 0.79}, "vCPU_hours": 1.5, "longest_run": "Our DFT code, BLYP DFPT Γ-point phonons, permittivity and Born charges with their ground state (10 atoms, 320 k-points, 384-point k-mesh for the field's response in a reduced basis, spin-polarised): 5.5 min on 16 vCPUs (AMD EPYC)", "notes_on_the_results": {"notes": ["In BLYP, whose gaps are usually too narrow, the least direct gap is only 0.75 eV, so the index and the figures that follow from it may be too large."]}}, {"method": "PBE", "program": "our DFT code", "structure_from": "PBE", "calculation": "the dielectric response", "magnetic_order_of_its_ground_state": "antiferromagnetic, undecided", "qualified_as": {"refractive index": "of the electrons alone, at long wavelengths; where the measurement's wavelength isn't given"}, "caution": "Some of these results are doubtful; see the notes after them.", "values": {"static permittivity": 9.13, "electronic permittivity": 3.01, "refractive index": 1.74}, "minus_measured": {"static permittivity": 2.09, "electronic permittivity": 0.83}, "vCPU_hours": 0.96, "longest_run": "Our DFT code, PBE DFPT Γ-point phonons, permittivity and Born charges with their ground state (10 atoms, 7×7×7 k-mesh, 8×8×8 k-mesh for the field's response in a reduced basis, spin-polarised): 3.6 min on 16 vCPUs (AMD EPYC)", "notes_on_the_results": {"notes": ["In PBE, whose gaps are usually too narrow, the least direct gap is only 0.71 eV, so the index and the figures that follow from it may be too large."]}}, {"method": "PBEsol", "program": "our DFT code", "structure_from": "r²SCAN+U", "calculation": "the electrons' response", "magnetic_order_of_its_ground_state": "antiferromagnetic", "qualified_as": {"electronic permittivity": "on the structure from r²SCAN+U", "refractive index": "on the structure from r²SCAN+U, of the electrons alone, at long wavelengths; where the measurement's wavelength isn't given"}, "values": {"electronic permittivity": 3.3, "refractive index": 1.82}, "minus_measured": {"electronic permittivity": 1.12}, "vCPU_hours": 0.083, "longest_run": "Our DFT code, PBEsol DFPT permittivity and Born charges with their ground state (10 atoms, 4×4×4 k-mesh, 4×4×4 k-mesh for the field's response in a reduced basis, spin-polarised): 72 s on 4 vCPUs (AMD EPYC)"}, {"method": "RPBE", "program": "our DFT code", "structure_from": "RPBE", "calculation": "the dielectric response", "magnetic_order_of_its_ground_state": "antiferromagnetic, undecided", "qualified_as": {"refractive index": "of the electrons alone, at long wavelengths; where the measurement's wavelength isn't given"}, "caution": "Some of these results are doubtful; see the notes after them.", "values": {"static permittivity": 10.1, "electronic permittivity": 2.81, "refractive index": 1.68}, "minus_measured": {"static permittivity": 3.1, "electronic permittivity": 0.63}, "vCPU_hours": 0.74, "longest_run": "Our DFT code, RPBE DFPT Γ-point phonons, permittivity and Born charges with their ground state (10 atoms, 196 k-points, 256-point k-mesh for the field's response in a reduced basis, spin-polarised): 2.8 min on 16 vCPUs (AMD EPYC)", "notes_on_the_results": {"notes": ["In RPBE, whose gaps are usually too narrow, the least direct gap is only 0.90 eV, so the index and the figures that follow from it may be too large."]}}], "GGAs with dispersion forces": [{"method": "PBE+D3", "program": "our DFT code", "structure_from": "PBE+D3", "calculation": "the dielectric response", "magnetic_order_of_its_ground_state": "antiferromagnetic, undecided", "qualified_as": {"refractive index": "of the electrons alone, at long wavelengths; where the measurement's wavelength isn't given"}, "caution": "Some of these results are doubtful; see the notes after them.", "values": {"static permittivity": 8.56, "electronic permittivity": 3.05, "refractive index": 1.75}, "minus_measured": {"static permittivity": 1.52, "electronic permittivity": 0.87}, "vCPU_hours": 0.71, "longest_run": "Our DFT code, PBE+D3 DFPT Γ-point phonons, permittivity and Born charges with their ground state (10 atoms, 7×7×7 k-mesh, 8×8×8 k-mesh for the field's response in a reduced basis, spin-polarised): 2.6 min on 16 vCPUs (AMD EPYC)", "notes_on_the_results": {"notes": ["In PBE+D3, whose gaps are usually too narrow, the least direct gap is only 0.69 eV, so the index and the figures that follow from it may be too large."]}}, {"method": "revPBE+D3", "program": "our DFT code", "structure_from": "revPBE+D3", "calculation": "the dielectric response", "magnetic_order_of_its_ground_state": "antiferromagnetic, undecided", "qualified_as": {"refractive index": "of the electrons alone, at long wavelengths; where the measurement's wavelength isn't given"}, "caution": "Some of these results are doubtful; see the notes after them.", "values": {"static permittivity": 8.63, "electronic permittivity": 2.92, "refractive index": 1.71}, "minus_measured": {"static permittivity": 1.59, "electronic permittivity": 0.74}, "vCPU_hours": 0.48, "longest_run": "Our DFT code, revPBE+D3 DFPT Γ-point phonons, permittivity and Born charges with their ground state (10 atoms, 196 k-points, 256-point k-mesh for the field's response in a reduced basis, spin-polarised): 1.8 min on 16 vCPUs (AMD EPYC)", "notes_on_the_results": {"notes": ["In revPBE+D3, whose gaps are usually too narrow, the least direct gap is only 0.82 eV, so the index and the figures that follow from it may be too large."]}}], "meta-GGAs": [{"method": "r²SCAN+D3, with PBEsol+U's ε∞", "program": "our DFT code", "structure_from": "r²SCAN+D3", "calculation": "the dielectric response", "magnetic_order_of_its_ground_state": "antiferromagnetic", "values": {"static permittivity": 7.09}, "minus_measured": {"static permittivity": 0.05}, "vCPU_hours": 2.0, "longest_run": "Our DFT code, r²SCAN+D3 finite-difference Γ-point phonons with their ground state (10 atoms, 5×5×5 k-mesh, spin-polarised): 2.8 min on 16 vCPUs (AMD EPYC)", "time_is_shared_with": ["PBEsol+U"]}, {"method": "r²SCAN+D4, with PBEsol+U's ε∞", "program": "our DFT code", "structure_from": "r²SCAN+D4", "calculation": "the dielectric response", "magnetic_order_of_its_ground_state": "antiferromagnetic", "values": {"static permittivity": 7.2}, "minus_measured": {"static permittivity": 0.16}, "vCPU_hours": 1.9, "longest_run": "Our DFT code, r²SCAN+D4 finite-difference Γ-point phonons with their ground state (10 atoms, 5×5×5 k-mesh, spin-polarised): 2.5 min on 16 vCPUs (AMD EPYC)", "time_is_shared_with": ["PBEsol+U"]}, {"method": "r²SCAN+rVV10, with PBEsol+U's ε∞", "program": "our DFT code", "structure_from": "r²SCAN+rVV10", "calculation": "the dielectric response", "magnetic_order_of_its_ground_state": "antiferromagnetic", "values": {"static permittivity": 6.97}, "minus_measured": {"static permittivity": -0.07}, "vCPU_hours": 4.0, "longest_run": "Our DFT code, r²SCAN+rVV10 finite-difference Γ-point phonons with their ground state (10 atoms, 5×5×5 k-mesh, spin-polarised): 9.4 min on 16 vCPUs (Intel Xeon)", "time_is_shared_with": ["PBEsol+U"]}, {"method": "r²SCAN, with PBEsol+U's ε∞", "program": "our DFT code", "structure_from": "r²SCAN", "calculation": "the dielectric response", "magnetic_order_of_its_ground_state": "antiferromagnetic", "values": {"static permittivity": 7.28}, "minus_measured": {"static permittivity": 0.24}, "vCPU_hours": 2.1, "longest_run": "Our DFT code, r²SCAN finite-difference Γ-point phonons with their ground state (10 atoms, 5×5×5 k-mesh, spin-polarised): 2.6 min on 16 vCPUs (AMD EPYC)", "time_is_shared_with": ["PBEsol+U"]}], "functionals with a Hubbard U": [{"method": "PBE+U", "program": "our DFT code", "structure_from": "PBE+U", "calculation": "the dielectric response", "magnetic_order_of_its_ground_state": "antiferromagnetic", "qualified_as": {"refractive index": "of the electrons alone, at long wavelengths; where the measurement's wavelength isn't given"}, "values": {"static permittivity": 8.85, "electronic permittivity": 2.45, "refractive index": 1.57}, "minus_measured": {"static permittivity": 1.81, "electronic permittivity": 0.27}, "vCPU_hours": 0.26, "longest_run": "Our DFT code, PBE+U DFPT Γ-point phonons, permittivity and Born charges with their ground state (10 atoms, 4×4×4 k-mesh, spin-polarised): 58 s on 16 vCPUs (Intel Xeon)"}, {"method": "PBEsol+U", "program": "our DFT code", "relaxed_again_from": "r²SCAN+U", "calculation": "the dielectric response", "magnetic_order_of_its_ground_state": "antiferromagnetic", "qualified_as": {"static permittivity": "on the crystal relaxed again in that, with a U of 3.32 eV on Co", "electronic permittivity": "on the crystal relaxed again in that, with a U of 3.32 eV on Co", "refractive index": "of the electrons alone, at long wavelengths, on the crystal relaxed again in that, with a U of 3.32 eV on Co; where the measurement's wavelength isn't given"}, "values": {"static permittivity": 8.33, "electronic permittivity": 2.56, "refractive index": 1.6}, "minus_measured": {"static permittivity": 1.29, "electronic permittivity": 0.38}, "vCPU_hours": 0.87, "longest_run": "Our DFT code, PBEsol+U single point (10 atoms, 4×4×4 k-mesh, spin-polarised): 69 s on 4 vCPUs (AMD EPYC)"}, {"method": "PBEsol+U", "program": "VASP 6.6.1", "relaxed_again_from": "r²SCAN+U", "calculation": "the dielectric response", "magnetic_order_of_its_ground_state": "antiferromagnetic", "qualified_as": {"static permittivity": "on the crystal relaxed again in that", "electronic permittivity": "on the crystal relaxed again in that", "refractive index": "of the electrons alone, at long wavelengths, on the crystal relaxed again in that; where the measurement's wavelength isn't given"}, "notes": ["VASP calculated the response to a field by perturbation theory, and the vibrations at Γ from displacements in PBEsol+U, for the crystal as our DFT code relaxed it, in its magnetic order."], "values": {"static permittivity": 8.24, "electronic permittivity": 2.54, "refractive index": 1.59}, "minus_measured": {"static permittivity": 1.2, "electronic permittivity": 0.36}}, {"method": "PBEsol+U", "program": "our DFT code", "structure_from": "r²SCAN", "calculation": "the dielectric response", "magnetic_order_of_its_ground_state": "antiferromagnetic", "qualified_as": {"electronic permittivity": "on the structure from r²SCAN", "refractive index": "on the structure from r²SCAN, of the electrons alone, at long wavelengths; where the measurement's wavelength isn't given"}, "values": {"electronic permittivity": 2.56, "refractive index": 1.6}, "minus_measured": {"electronic permittivity": 0.38}, "vCPU_hours": 2.1, "longest_run": "Our DFT code, r²SCAN finite-difference Γ-point phonons with their ground state (10 atoms, 5×5×5 k-mesh, spin-polarised): 2.6 min on 16 vCPUs (AMD EPYC)", "time_is_shared_with": ["r²SCAN, with PBEsol+U's ε∞"]}, {"method": "PBEsol+U", "program": "our DFT code", "structure_from": "r²SCAN+rVV10", "calculation": "the dielectric response", "magnetic_order_of_its_ground_state": "antiferromagnetic", "qualified_as": {"electronic permittivity": "on the structure from r²SCAN+rVV10", "refractive index": "on the structure from r²SCAN+rVV10, of the electrons alone, at long wavelengths; where the measurement's wavelength isn't given"}, "values": {"electronic permittivity": 2.57, "refractive index": 1.6}, "minus_measured": {"electronic permittivity": 0.39}, "vCPU_hours": 4.0, "longest_run": "Our DFT code, r²SCAN+rVV10 finite-difference Γ-point phonons with their ground state (10 atoms, 5×5×5 k-mesh, spin-polarised): 9.4 min on 16 vCPUs (Intel Xeon)", "time_is_shared_with": ["r²SCAN+rVV10, with PBEsol+U's ε∞"]}, {"method": "PBEsol+U", "program": "our DFT code", "structure_from": "r²SCAN+D3", "calculation": "the dielectric response", "magnetic_order_of_its_ground_state": "antiferromagnetic", "qualified_as": {"electronic permittivity": "on the structure from r²SCAN+D3", "refractive index": "on the structure from r²SCAN+D3, of the electrons alone, at long wavelengths; where the measurement's wavelength isn't given"}, "values": {"electronic permittivity": 2.57, "refractive index": 1.6}, "minus_measured": {"electronic permittivity": 0.39}, "vCPU_hours": 2.0, "longest_run": "Our DFT code, r²SCAN+D3 finite-difference Γ-point phonons with their ground state (10 atoms, 5×5×5 k-mesh, spin-polarised): 2.8 min on 16 vCPUs (AMD EPYC)", "time_is_shared_with": ["r²SCAN+D3, with PBEsol+U's ε∞"]}, {"method": "PBEsol+U", "program": "our DFT code", "structure_from": "r²SCAN+D4", "calculation": "the dielectric response", "magnetic_order_of_its_ground_state": "antiferromagnetic", "qualified_as": {"electronic permittivity": "on the structure from r²SCAN+D4", "refractive index": "on the structure from r²SCAN+D4, of the electrons alone, at long wavelengths; where the measurement's wavelength isn't given"}, "values": {"electronic permittivity": 2.57, "refractive index": 1.6}, "minus_measured": {"electronic permittivity": 0.39}, "vCPU_hours": 1.9, "longest_run": "Our DFT code, r²SCAN+D4 finite-difference Γ-point phonons with their ground state (10 atoms, 5×5×5 k-mesh, spin-polarised): 2.5 min on 16 vCPUs (AMD EPYC)", "time_is_shared_with": ["r²SCAN+D4, with PBEsol+U's ε∞"]}, {"method": "r²SCAN+U with independent particles and r²SCAN+U's gap", "program": "our DFT code", "structure_from": "r²SCAN+U", "calculation": "an absorption spectrum", "magnetic_order_of_its_ground_state": "antiferromagnetic", "values": {"electronic permittivity": 2.36}, "minus_measured": {"electronic permittivity": 0.18}, "vCPU_hours": 0.35, "longest_run": "Our DFT code, r²SCAN+U single point with independent-particle optics (10 atoms, 7×7×7 k-mesh, 40 empty bands, spin-polarised): 4.8 min on 4 vCPUs (AMD EPYC)", "time_is_shared_with": ["r²SCAN+U with independent particles and r²SCAN+U's gap, at 589 nm", "r²SCAN+U with independent particles and r²SCAN+U's gap, at long wavelengths"]}, {"method": "r²SCAN+U with independent particles and r²SCAN+U's gap, at 589 nm", "program": "our DFT code", "structure_from": "r²SCAN+U", "calculation": "an absorption spectrum", "magnetic_order_of_its_ground_state": "antiferromagnetic", "qualified_as": {"refractive index": "where the measurement's wavelength isn't given"}, "values": {"refractive index": 1.55}, "vCPU_hours": 0.35, "longest_run": "Our DFT code, r²SCAN+U single point with independent-particle optics (10 atoms, 7×7×7 k-mesh, 40 empty bands, spin-polarised): 4.8 min on 4 vCPUs (AMD EPYC)", "time_is_shared_with": ["r²SCAN+U with independent particles and r²SCAN+U's gap", "r²SCAN+U with independent particles and r²SCAN+U's gap, at long wavelengths"]}, {"method": "r²SCAN+U with independent particles and r²SCAN+U's gap, at long wavelengths", "program": "our DFT code", "structure_from": "r²SCAN+U", "calculation": "an absorption spectrum", "magnetic_order_of_its_ground_state": "antiferromagnetic", "qualified_as": {"refractive index": "where the measurement's wavelength isn't given"}, "values": {"refractive index": 1.54}, "vCPU_hours": 0.35, "longest_run": "Our DFT code, r²SCAN+U single point with independent-particle optics (10 atoms, 7×7×7 k-mesh, 40 empty bands, spin-polarised): 4.8 min on 4 vCPUs (AMD EPYC)", "time_is_shared_with": ["r²SCAN+U with independent particles and r²SCAN+U's gap", "r²SCAN+U with independent particles and r²SCAN+U's gap, at 589 nm"]}, {"method": "r²SCAN+U, with HSE06's ε∞", "program": "VASP 6.6.1", "structure_from": "r²SCAN+U", "calculation": "the dielectric response", "magnetic_order_of_its_ground_state": "antiferromagnetic", "qualified_as": {"static permittivity": "with our DFT code's ε∞"}, "notes": ["The repeat took the electronic permittivity from our DFT code, so it doesn't test that."], "values": {"static permittivity": 7.06}, "minus_measured": {"static permittivity": 0.02}}, {"method": "r²SCAN+U, with HSE06's ε∞", "program": "our DFT code", "structure_from": "r²SCAN+U", "calculation": "the dielectric response", "magnetic_order_of_its_ground_state": "antiferromagnetic", "values": {"static permittivity": 7.11}, "minus_measured": {"static permittivity": 0.07}, "vCPU_hours": 1.3, "longest_run": "Our DFT code, r²SCAN+U finite-difference Γ-point phonons with their ground state (10 atoms, 4×4×4 k-mesh, spin-polarised): 2.5 min on 16 vCPUs (AMD EPYC)", "time_is_shared_with": ["HSE06"]}], "hybrid functionals": [{"method": "HSE06", "program": "our DFT code", "structure_from": "r²SCAN+U", "calculation": "the dielectric response", "magnetic_order_of_its_ground_state": "antiferromagnetic", "qualified_as": {"electronic permittivity": "on the structure from r²SCAN+U", "refractive index": "on the structure from r²SCAN+U, of the electrons alone, at long wavelengths; where the measurement's wavelength isn't given"}, "values": {"electronic permittivity": 2.25, "refractive index": 1.5}, "minus_measured": {"electronic permittivity": 0.07}, "vCPU_hours": 0.33, "longest_run": "Our DFT code, HSE06 DFPT permittivity and Born charges with their ground state (10 atoms, 16 k-points, spin-polarised): 64 s on 16 vCPUs (AMD EPYC)", "time_is_shared_with": ["r²SCAN+U, with HSE06's ε∞"]}, {"method": "r²SCAN+U with independent particles and HSE06's gap", "program": "our DFT code", "structure_from": "r²SCAN+U", "calculation": "an absorption spectrum", "magnetic_order_of_its_ground_state": "antiferromagnetic", "values": {"electronic permittivity": 2.25}, "minus_measured": {"electronic permittivity": 0.07}, "vCPU_hours": 1.2, "longest_run": "Our DFT code, r²SCAN+U single point with independent-particle optics (10 atoms, 7×7×7 k-mesh, 40 empty bands, spin-polarised): 4.3 min on 4 vCPUs (AMD EPYC)", "time_is_shared_with": ["r²SCAN+U with independent particles and HSE06's gap, at 589 nm", "r²SCAN+U with independent particles and HSE06's gap, at long wavelengths"]}, {"method": "r²SCAN+U with independent particles and HSE06's gap, at 589 nm", "program": "our DFT code", "structure_from": "r²SCAN+U", "calculation": "an absorption spectrum", "magnetic_order_of_its_ground_state": "antiferromagnetic", "qualified_as": {"refractive index": "where the measurement's wavelength isn't given"}, "values": {"refractive index": 1.51}, "vCPU_hours": 1.2, "longest_run": "Our DFT code, r²SCAN+U single point with independent-particle optics (10 atoms, 7×7×7 k-mesh, 40 empty bands, spin-polarised): 4.3 min on 4 vCPUs (AMD EPYC)", "time_is_shared_with": ["r²SCAN+U with independent particles and HSE06's gap", "r²SCAN+U with independent particles and HSE06's gap, at long wavelengths"]}, {"method": "r²SCAN+U with independent particles and HSE06's gap, at long wavelengths", "program": "our DFT code", "structure_from": "r²SCAN+U", "calculation": "an absorption spectrum", "magnetic_order_of_its_ground_state": "antiferromagnetic", "qualified_as": {"refractive index": "where the measurement's wavelength isn't given"}, "values": {"refractive index": 1.5}, "vCPU_hours": 1.2, "longest_run": "Our DFT code, r²SCAN+U single point with independent-particle optics (10 atoms, 7×7×7 k-mesh, 40 empty bands, spin-polarised): 4.3 min on 4 vCPUs (AMD EPYC)", "time_is_shared_with": ["r²SCAN+U with independent particles and HSE06's gap", "r²SCAN+U with independent particles and HSE06's gap, at 589 nm"]}], "GW and the Bethe–Salpeter equation": [{"method": "r²SCAN+U with independent particles and G₀W₀'s gap", "program": "Our DFT code; VASP 6.6.1", "structure_from": "r²SCAN+U", "calculation": "an absorption spectrum", "magnetic_order_of_its_ground_state": "antiferromagnetic", "values": {"electronic permittivity": 2.2}, "minus_measured": {"electronic permittivity": 0.02}}, {"method": "r²SCAN+U with independent particles and G₀W₀'s gap, at 589 nm", "program": "Our DFT code; VASP 6.6.1", "structure_from": "r²SCAN+U", "calculation": "an absorption spectrum", "magnetic_order_of_its_ground_state": "antiferromagnetic", "qualified_as": {"refractive index": "where the measurement's wavelength isn't given"}, "notes": ["A shift to G₀W₀'s gap, with no excitons to draw the absorption back down, tends to make the index and its dispersion too low, most where the gap is wide."], "values": {"refractive index": 1.49}}, {"method": "r²SCAN+U with independent particles and G₀W₀'s gap, at long wavelengths", "program": "Our DFT code; VASP 6.6.1", "structure_from": "r²SCAN+U", "calculation": "an absorption spectrum", "magnetic_order_of_its_ground_state": "antiferromagnetic", "qualified_as": {"refractive index": "where the measurement's wavelength isn't given"}, "notes": ["A shift to G₀W₀'s gap, with no excitons to draw the absorption back down, tends to make the index and its dispersion too low, most where the gap is wide."], "values": {"refractive index": 1.48}}]}, "without_a_value": [{"methods": ["the dielectric response, on HSE06 in our DFT code", "the dielectric response, on HSE06+D3 in our DFT code"], "why": "It ran, and gave no value of this that we count. Its report says: Permittivity: no result. This run in HSE06, on its own k-mesh, didn't regain the gap that the ground state's run has."}, {"methods": ["the dielectric response, on HSEsol in our DFT code"], "why": "It ran, and gave no value of this that we count. Its report says: Permittivity: no result. This run in HSEsol, on its own k-mesh, didn't regain the gap that the ground state's run has."}, {"methods": ["the dielectric response, on PBE0 in our DFT code"], "why": "It ran, and gave no value of this that we count. Its report says: Permittivity: no result. This run in PBE0, on its own k-mesh, didn't regain the gap that the ground state's run has."}, {"methods": ["the dielectric response, on B3LYP in our DFT code"], "why": "It ran, and gave no value of this that we count. Its report says: Permittivity: no result. This run in B3LYP, on its own k-mesh, didn't regain the gap that the ground state's run has."}, {"methods": ["the dielectric response, on r²SCANh in our DFT code"], "why": "It ran, and gave no value of this that we count. Its report says: A magnet's response isn't set up here in r²SCANh, and r²SCAN gave no gap of 0.3 eV or more."}, {"methods": ["the dielectric response, on r²SCAN0 in our DFT code"], "why": "It ran, and gave no value of this that we count. Its report says: A magnet's response isn't set up here in r²SCAN0, and r²SCAN gave no gap of 0.3 eV or more."}, {"methods": ["the dielectric response, on LDA in our DFT code"], "why": "Our set-up doesn't run it: A permittivity needs an insulator, and this crystal has no gap, or almost none. That goes by its ground state in LDA, and not by the real crystal."}, {"methods": ["the dielectric response, on PBEsol in our DFT code"], "why": "Our set-up doesn't run it: It has no ground state to start from. The electrons settled in another state when the bands were calculated."}, {"methods": ["the dielectric response, on revPBE in our DFT code"], "why": "It ran, and gave no value of this that we count. Its report says: Permittivity: no result. This run in revPBE, on its own k-mesh, didn't regain the gap that the ground state's run has."}, {"methods": ["the electrons' response (functional: r2scan)"], "why": "Our set-up doesn't run it: The response to a field isn't set up here in r²SCAN for a magnet."}]}